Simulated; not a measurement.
{"formula": "BeO", "space_group": "P6_3mc", "property": "thermal conductivity of the lattice", "units": {"thermal conductivity of the lattice": "W/(m K)"}, "notes": ["Defects scatter too, so a real sample's value tends to lie below a perfect crystal's.", "The starting structure is a measured one from the Crystallography Open Database, with 4 atoms in the primitive cell.", "A method without structure_from relaxed the crystal itself. Its time sums all of its runs on this crystal, with any search of magnetic orders. A method with structure_from starts from that ground state, whose runs its time leaves out, and so does one with relaxed_again_from, which then relaxes the crystal by its own method. Runs on elements and free atoms, which many crystals share, are mostly left out too. Machines differ, so like runs' times can differ severalfold. K-points are counted before symmetry."], "measured": [{"quantity": "thermal conductivity of the lattice", "value": 370, "conditions": "at 300 K", "source": "quoted by Toher et al., arXiv:1407.7789, 2014"}], "calculated": {"other methods": [{"method": "Slack's formula on r²SCAN's elastic constants, at 300 K", "program": "dft", "structure_from": "r²SCAN", "calculation": "Christoffel's equation for sound", "qualified_as": {"thermal conductivity of the lattice": "a mean over directions"}, "notes": ["This is Slack's formula, with a Grüneisen parameter that is only guessed from Poisson's ratio. No scattering of phonons was calculated, and it is often over twofold off."], "values": {"thermal conductivity of the lattice": 130}, "minus_measured": {"thermal conductivity of the lattice": -240}, "vCPU_hours": 0.032, "longest_run": "r²SCAN relaxation in a fixed cell for the elastic constants (4 atoms, 847 k-points, 4 steps): 11 s on 4 vCPUs (Intel Xeon)"}]}}